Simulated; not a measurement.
{"formula": "CdSe", "space_group": "P6_3mc", "property": "formation and cohesive energy", "units": {"formation energy": "eV per atom", "cohesive energy": "eV per atom"}, "notes": ["A measured enthalpy of formation is usually for about 298 K, and from the elements in their standard states. It includes zero-point motion and the heat that the compound and its elements take up from 0 K, which a calculated formation energy leaves out.", "The measured volume is a single paper's, mostly at room temperature, and other papers' can differ from it by 1 or 2%.", "The starting structure is a measured one from the Crystallography Open Database, with 4 atoms in the primitive cell.", "A method without structure_from relaxed the crystal itself. Its time sums all of its runs on this crystal, with any search of magnetic orders. A method with structure_from starts from that ground state, whose runs its time leaves out, and so does one with relaxed_again_from, which then relaxes the crystal by its own method. Runs on elements and free atoms, which many crystals share, are mostly left out too. Machines differ, so like runs' times can differ severalfold. K-points are counted before symmetry."], "measured": [{"quantity": "enthalpy of formation", "value": -0.748, "conditions": "at 298 K, from vapour pressures and emf measurements, taken here to be of the form with space group P6_3mc", "source": "Brebrick, High Temperatures and Materials Science, 1997"}, {"quantity": "cohesive energy", "value": 2.56, "conditions": "as an enthalpy, which we made from the first enthalpy of formation above and the elements' measured enthalpies of atomisation at 298 K", "source": "for the elements, Cox et al., CODATA Key Values for Thermodynamics, 1989; Grønvold et al., The Actinide Chalcogenides, 1984, as quoted by Chandrasekharaiah and Margrave, J. Phys. Chem. Ref. Data 23, 499, 1994", "remark": "Vibrations, and the free atoms' spin–orbit coupling, usually put such a value below the cohesive energy that is calculated without them, most of all with light or with heavy elements."}], "calculated": {"learned potentials": [{"method": "MACE-MPA-0 (a learned potential that was trained on PBE), at its own relaxed structure and not DFT's", "program": "UPET 0.3.1; MACE 0.3.16; ASE 3.30", "values": {"formation energy": -0.64}, "minus_measured": {"formation energy": 0.108}, "vCPU_hours": 0.18, "longest_run": "The learned potentials MACE-MPA-0, PET-MAD, PET-OMat and PET-OMATPES, relaxation in each (4 atoms): 26 s on 4 vCPUs (AMD EPYC)", "time_is_shared_with": ["PET-MAD", "PET-OMATPES", "PET-OMat"]}, {"method": "PET-MAD (a learned potential that was trained on r²SCAN), at its own relaxed structure and not DFT's", "program": "UPET 0.3.1; MACE 0.3.16; ASE 3.30", "values": {"formation energy": -0.764}, "minus_measured": {"formation energy": -0.016}, "vCPU_hours": 0.18, "longest_run": "The learned potentials MACE-MPA-0, PET-MAD, PET-OMat and PET-OMATPES, relaxation in each (4 atoms): 26 s on 4 vCPUs (AMD EPYC)", "time_is_shared_with": ["PET-OMATPES", "PET-OMat", "MACE-MPA-0"]}, {"method": "PET-OMat (a learned potential that was trained on PBE), at its own relaxed structure and not DFT's", "program": "UPET 0.3.1; MACE 0.3.16; ASE 3.30", "values": {"formation energy": -0.625}, "minus_measured": {"formation energy": 0.123}, "vCPU_hours": 0.18, "longest_run": "The learned potentials MACE-MPA-0, PET-MAD, PET-OMat and PET-OMATPES, relaxation in each (4 atoms): 26 s on 4 vCPUs (AMD EPYC)", "time_is_shared_with": ["PET-MAD", "PET-OMATPES", "MACE-MPA-0"]}, {"method": "PET-OMATPES (a learned potential that was trained on r²SCAN), at its own relaxed structure and not DFT's", "program": "UPET 0.3.1; MACE 0.3.16; ASE 3.30", "values": {"formation energy": -0.753}, "minus_measured": {"formation energy": -0.005}, "vCPU_hours": 0.18, "longest_run": "The learned potentials MACE-MPA-0, PET-MAD, PET-OMat and PET-OMATPES, relaxation in each (4 atoms): 26 s on 4 vCPUs (AMD EPYC)", "time_is_shared_with": ["PET-MAD", "PET-OMat", "MACE-MPA-0"]}], "the local density approximation": [{"method": "LDA", "program": "our DFT code", "notes": ["Its PAW files were made for PBE, and in tests two programs' LDA formation energies typically differed by 0.01 eV per atom, and by 0.02 in oxides."], "values": {"formation energy": -0.545}, "minus_measured": {"formation energy": 0.203}, "volume_above_measured_percent": -3.3, "vCPU_hours": 0.062, "longest_run": "Our DFT code, LDA relaxation (4 atoms, 245 k-points, 4 steps): 23 s on 4 vCPUs (Intel Xeon)"}], "GGAs": [{"method": "AM05", "program": "VASP 6.6.1", "values": {"formation energy": -0.594}, "minus_measured": {"formation energy": 0.154}, "volume_above_measured_percent": 1.4}, {"method": "BLYP", "program": "our DFT code", "values": {"formation energy": -0.683}, "minus_measured": {"formation energy": 0.065}, "volume_above_measured_percent": 12.5, "vCPU_hours": 0.082, "longest_run": "Our DFT code, BLYP relaxation (4 atoms, 196 k-points, 5 steps): 35 s on 4 vCPUs (Intel Xeon)"}, {"method": "PBE", "program": "VASP 6.6.1", "values": {"formation energy": -0.631}, "minus_measured": {"formation energy": 0.117}, "volume_above_measured_percent": 5.9}, {"method": "PBE", "program": "our DFT code", "values": {"formation energy": -0.631}, "minus_measured": {"formation energy": 0.117}, "volume_above_measured_percent": 6.1, "vCPU_hours": 0.038, "longest_run": "Our DFT code, PBE relaxation (4 atoms, 196 k-points, 5 steps): 9 s on 4 vCPUs (Intel Xeon)"}, {"method": "PBEsol", "program": "our DFT code", "values": {"formation energy": -0.571}, "minus_measured": {"formation energy": 0.177}, "volume_above_measured_percent": 0.3, "vCPU_hours": 0.04, "longest_run": "Our DFT code, PBEsol relaxation (4 atoms, 196 k-points, 4 steps): 9 s on 4 vCPUs (Intel Xeon)"}, {"method": "PBEsol", "program": "VASP 6.6.1", "values": {"formation energy": -0.569}, "minus_measured": {"formation energy": 0.179}, "volume_above_measured_percent": 0.3}, {"method": "revPBE", "program": "our DFT code", "values": {"formation energy": -0.627}, "minus_measured": {"formation energy": 0.121}, "volume_above_measured_percent": 9.4, "vCPU_hours": 0.04, "longest_run": "Our DFT code, revPBE relaxation (4 atoms, 196 k-points, 5 steps): 12 s on 4 vCPUs (Intel Xeon)"}, {"method": "RPBE", "program": "our DFT code", "values": {"formation energy": -0.629}, "minus_measured": {"formation energy": 0.119}, "volume_above_measured_percent": 10.6, "vCPU_hours": 0.043, "longest_run": "Our DFT code, RPBE relaxation (4 atoms, 196 k-points, 5 steps): 11 s on 4 vCPUs (Intel Xeon)"}], "GGAs with dispersion forces": [{"method": "BEEF-vdW", "program": "VASP 6.6.1", "values": {"formation energy": -0.627}, "minus_measured": {"formation energy": 0.121}, "volume_above_measured_percent": 8.8}, {"method": "optB86b-vdW", "program": "VASP 6.6.1", "values": {"formation energy": -0.561}, "minus_measured": {"formation energy": 0.187}, "volume_above_measured_percent": 3.0}, {"method": "optB88-vdW", "program": "VASP 6.6.1", "values": {"formation energy": -0.594}, "minus_measured": {"formation energy": 0.154}, "volume_above_measured_percent": 4.8}, {"method": "PBE+D3", "program": "our DFT code", "values": {"formation energy": -0.557}, "minus_measured": {"formation energy": 0.191}, "volume_above_measured_percent": 1.8, "vCPU_hours": 0.037, "longest_run": "Our DFT code, PBE+D3 single point with band energies (4 atoms, 245 k-points, bands at 112 k-points): 8 s on 4 vCPUs (Intel Xeon)"}, {"method": "rev-vdW-DF2", "program": "VASP 6.6.1", "values": {"formation energy": -0.569}, "minus_measured": {"formation energy": 0.179}, "volume_above_measured_percent": 3.5}, {"method": "revPBE+D3", "program": "our DFT code", "values": {"formation energy": -0.512}, "minus_measured": {"formation energy": 0.236}, "volume_above_measured_percent": 0.7, "vCPU_hours": 0.069, "longest_run": "Our DFT code, revPBE+D3 relaxation (4 atoms, 196 k-points, 4 steps): 27 s on 4 vCPUs (Intel Xeon)"}, {"method": "rVV10", "program": "VASP 6.6.1", "values": {"formation energy": -0.569}, "minus_measured": {"formation energy": 0.179}, "volume_above_measured_percent": 7.0}, {"method": "vdW-DF-cx", "program": "VASP 6.6.1", "values": {"formation energy": -0.535}, "minus_measured": {"formation energy": 0.213}, "volume_above_measured_percent": 1.4}, {"method": "vdW-DF2", "program": "VASP 6.6.1", "values": {"formation energy": -0.615}, "minus_measured": {"formation energy": 0.133}, "volume_above_measured_percent": 14.9}, {"method": "vdW-DF3-opt2", "program": "VASP 6.6.1", "values": {"formation energy": -0.559}, "minus_measured": {"formation energy": 0.189}, "volume_above_measured_percent": 2.8}, {"method": "BEEF-vdW, with its ensemble's spread", "program": "VASP 6.6.1", "relaxed_again_from": "r²SCAN+rVV10", "uncertainty_of_the_calculation": {"formation energy": 0.09}, "values": {"formation energy": -0.627}, "minus_measured": {"formation energy": 0.121}}], "meta-GGAs": [{"method": "LAK", "program": "VASP 6.6.1", "values": {"formation energy": -0.844}, "minus_measured": {"formation energy": -0.096}, "volume_above_measured_percent": 8.0}, {"method": "MS2", "program": "VASP 6.6.1", "values": {"formation energy": -0.585}, "minus_measured": {"formation energy": 0.163}, "volume_above_measured_percent": 1.7}, {"method": "OFR2", "program": "VASP 6.6.1", "notes": ["In our tests this functional took one or more elements, which it isn't run on, to energies that seem too low by over 0.1 eV per atom. A compound could do the same."], "values": {"formation energy": -0.665}, "minus_measured": {"formation energy": 0.083}, "volume_above_measured_percent": 0.3}, {"method": "revTPSS", "program": "VASP 6.6.1", "notes": ["In our tests this functional took one or more elements, which it isn't run on, to energies that seem too low by over 0.1 eV per atom. A compound could do the same."], "values": {"formation energy": -0.562}, "minus_measured": {"formation energy": 0.186}, "volume_above_measured_percent": 3.3}, {"method": "r²SCAN", "program": "our DFT code", "values": {"formation energy": -0.765, "cohesive energy": 2.56}, "minus_measured": {"formation energy": -0.017, "cohesive energy": 0.0}, "volume_above_measured_percent": 3.0, "vCPU_hours": 0.041, "longest_run": "Our DFT code, r²SCAN single point (4 atoms, 108 k-points, spin-polarised): 11 s on 4 vCPUs (Intel Xeon)"}, {"method": "r²SCAN", "program": "VASP 6.6.1", "values": {"formation energy": -0.765, "cohesive energy": 2.57}, "minus_measured": {"formation energy": -0.017, "cohesive energy": 0.01}, "volume_above_measured_percent": 2.8}, {"method": "r²SCAN", "program": "ABINIT 10.8.3", "values": {"formation energy": -0.762}, "minus_measured": {"formation energy": -0.014}, "volume_above_measured_percent": 3.0}, {"method": "r²SCAN+D3", "program": "our DFT code", "values": {"formation energy": -0.739}, "minus_measured": {"formation energy": 0.009}, "volume_above_measured_percent": 1.3, "vCPU_hours": 0.061, "longest_run": "Our DFT code, r²SCAN+D3 single point with band energies (4 atoms, 108 k-points, bands at 64 k-points): 18 s on 4 vCPUs (Intel Xeon)"}, {"method": "r²SCAN+D4", "program": "our DFT code", "values": {"formation energy": -0.749}, "minus_measured": {"formation energy": -0.001}, "volume_above_measured_percent": 1.7, "vCPU_hours": 0.061, "longest_run": "Our DFT code, r²SCAN+D4 single point with band energies (4 atoms, 108 k-points, bands at 64 k-points): 17 s on 4 vCPUs (Intel Xeon)"}, {"method": "r²SCAN+rVV10", "program": "our DFT code", "values": {"formation energy": -0.726, "cohesive energy": 2.74}, "minus_measured": {"formation energy": 0.022, "cohesive energy": 0.18}, "volume_above_measured_percent": 1.3, "vCPU_hours": 0.058, "longest_run": "Our DFT code, r²SCAN+rVV10 single point (4 atoms, 108 k-points, spin-polarised): 16 s on 4 vCPUs (Intel Xeon)"}, {"method": "r²SCAN-L", "program": "VASP 6.6.1", "notes": ["In our tests this functional took one or more elements, which it isn't run on, to energies that seem too low by over 0.1 eV per atom. A compound could do the same."], "values": {"formation energy": -0.723}, "minus_measured": {"formation energy": 0.025}, "volume_above_measured_percent": 4.0}, {"method": "SCAN", "program": "VASP 6.6.1", "values": {"formation energy": -0.703}, "minus_measured": {"formation energy": 0.045}, "volume_above_measured_percent": 2.0}], "hybrid functionals": [{"method": "B3LYP", "program": "our DFT code", "values": {"formation energy": -0.807}, "minus_measured": {"formation energy": -0.059}, "volume_above_measured_percent": 8.5, "vCPU_hours": 0.21, "longest_run": "Our DFT code, B3LYP relaxation (4 atoms, 75 k-points, 4 steps): 26 s on 16 vCPUs (Intel Xeon)"}, {"method": "HSE06", "program": "our DFT code", "values": {"formation energy": -0.76}, "minus_measured": {"formation energy": -0.012}, "volume_above_measured_percent": 3.5, "vCPU_hours": 0.22, "longest_run": "Our DFT code, HSE06 relaxation (4 atoms, 75 k-points, 4 steps): 25 s on 16 vCPUs (Intel Xeon)"}, {"method": "HSE06", "program": "VASP 6.6.1", "values": {"formation energy": -0.763}, "minus_measured": {"formation energy": -0.015}, "volume_above_measured_percent": 3.2}, {"method": "HSE06+D3", "program": "our DFT code", "values": {"formation energy": -0.689}, "minus_measured": {"formation energy": 0.059}, "volume_above_measured_percent": -1.0, "vCPU_hours": 0.3, "longest_run": "Our DFT code, HSE06+D3 relaxation (4 atoms, 75 k-points, 4 steps): 29 s on 16 vCPUs (Intel Xeon)"}, {"method": "HSEsol", "program": "our DFT code", "values": {"formation energy": -0.729}, "minus_measured": {"formation energy": 0.019}, "volume_above_measured_percent": -0.3, "vCPU_hours": 0.27, "longest_run": "Our DFT code, HSEsol relaxation (4 atoms, 75 k-points, 4 steps): 35 s on 16 vCPUs (Intel Xeon)"}, {"method": "PBE0", "program": "our DFT code", "values": {"formation energy": -0.77}, "minus_measured": {"formation energy": -0.022}, "volume_above_measured_percent": 3.3, "vCPU_hours": 0.25, "longest_run": "Our DFT code, PBE0 relaxation (4 atoms, 75 k-points, 3 steps): 31 s on 16 vCPUs (Intel Xeon)"}, {"method": "r²SCAN0", "program": "our DFT code", "values": {"formation energy": -0.865}, "minus_measured": {"formation energy": -0.117}, "volume_above_measured_percent": 1.8, "vCPU_hours": 0.29, "longest_run": "Our DFT code, r²SCAN0 relaxation (4 atoms, 75 k-points, 4 steps): 36 s on 16 vCPUs (Intel Xeon)"}, {"method": "r²SCANh", "program": "our DFT code", "values": {"formation energy": -0.808}, "minus_measured": {"formation energy": -0.06}, "volume_above_measured_percent": 2.4, "vCPU_hours": 0.47, "longest_run": "Our DFT code, r²SCANh relaxation (4 atoms, 75 k-points, 4 steps): 83 s on 16 vCPUs (Intel Xeon)"}], "the RPA": [{"method": "RPA", "program": "VASP 6.6.1", "structure_from": "r²SCAN+rVV10", "uncertainty_of_the_calculation": {"formation energy": 0.03, "cohesive energy": 0.07}, "notes": ["The RPA's orbitals, r²SCAN's and not PBEsol's, were chosen here partly because they matched measured energies and volumes slightly better, in tests that may have included this crystal."], "values": {"formation energy": -0.73, "cohesive energy": 2.42}, "minus_measured": {"formation energy": 0.02, "cohesive energy": -0.14}}], "quantum Monte Carlo and coupled clusters": [{"method": "AFQMC", "program": "Our DFT code; VASP 6.6.1", "structure_from": "r²SCAN+rVV10", "uncertainty_of_the_calculation": {"cohesive energy": 0.11}, "notes": ["Our DFT code calculated the energy by auxiliary-field quantum Monte Carlo (AFQMC) for the structure that r²SCAN+rVV10 relaxed, in a supercell of 12 atoms at one k-point, with a basis made from PBEsol's orbitals. VASP carried it to the infinite crystal by the random-phase approximation (RPA) on Hartree–Fock orbitals."], "values": {"cohesive energy": 2.61}, "minus_measured": {"cohesive energy": 0.05}}, {"method": "diffusion Monte Carlo", "program": "QMCPACK 4.4.0; Quantum ESPRESSO 7.5", "structure_from": "r²SCAN+rVV10", "uncertainty_of_the_calculation": {"cohesive energy": 0.08}, "notes": ["Spin–orbit coupling, which is left out, lowers the free atoms by about 0.06 eV per atom, by measured or calculated levels, so the cohesive energy of CdSe is too high by up to about that much, here and in a functional alike."], "values": {"cohesive energy": 2.55}, "minus_measured": {"cohesive energy": -0.01}}]}}